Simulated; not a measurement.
{"formula": "PtS", "space_group": "P4_2/mmc", "property": "cell", "units": {"volume": "Å³ per atom", "a": "Å", "c": "Å"}, "notes": ["The measured volume is a single paper's, mostly at room temperature, and other papers' can differ from it by 1 or 2%.", "A calculated cell leaves out zero-point and thermal expansion, unless its method names them.", "The starting structure is a measured one from the Crystallography Open Database, with 4 atoms in the primitive cell.", "A method without structure_from relaxed the crystal itself. Its time sums all of its runs on this crystal, with any search of magnetic orders. A method with structure_from starts from that ground state, whose runs its time leaves out, and so does one with relaxed_again_from, which then relaxes the crystal by its own method. Runs on elements and free atoms, which many crystals share, are mostly left out too. Machines differ, so like runs' times can differ severalfold. K-points are counted before symmetry."], "measured": [{"quantity": "volume", "value": 18.36, "conditions": "at an unlisted temperature", "source": "Bannister, Mineralogical Magazine and Journal of the Mineralogical Society, 1932; COD 1011334", "remark": "Cells that old were often given in kX units, and so may be 0.2% too short."}, {"quantity": "a", "value": 3.47, "conditions": "at an unlisted temperature", "source": "Bannister, Mineralogical Magazine and Journal of the Mineralogical Society, 1932; COD 1011334"}, {"quantity": "c", "value": 6.1, "conditions": "at an unlisted temperature", "source": "Bannister, Mineralogical Magazine and Journal of the Mineralogical Society, 1932; COD 1011334"}], "calculated": {"learned potentials": [{"method": "MACE-MPA-0 (a learned potential that was trained on PBE), at its own relaxed structure and not DFT's", "program": "UPET 0.3.1; MACE 0.3.16; ASE 3.30", "calculation": "a look by learned potentials", "values": {"volume": 19.08}, "minus_measured": {"volume": 0.72}, "vCPU_hours": 0.4, "longest_run": "The learned potentials MACE-MPA-0, PET-MAD, PET-OMat and PET-OMATPES, relaxation in each (32 atoms): 1.9 min on 4 vCPUs (AMD EPYC)", "time_is_shared_with": ["PET-MAD", "PET-OMATPES", "PET-OMat"]}, {"method": "PET-MAD (a learned potential that was trained on r²SCAN), at its own relaxed structure and not DFT's", "program": "UPET 0.3.1; MACE 0.3.16; ASE 3.30", "calculation": "a look by learned potentials", "values": {"volume": 18.63}, "minus_measured": {"volume": 0.27}, "vCPU_hours": 0.4, "longest_run": "The learned potentials MACE-MPA-0, PET-MAD, PET-OMat and PET-OMATPES, relaxation in each (32 atoms): 1.9 min on 4 vCPUs (AMD EPYC)", "time_is_shared_with": ["PET-OMATPES", "PET-OMat", "MACE-MPA-0"]}, {"method": "PET-OMat (a learned potential that was trained on PBE), at its own relaxed structure and not DFT's", "program": "UPET 0.3.1; MACE 0.3.16; ASE 3.30", "calculation": "a look by learned potentials", "values": {"volume": 19.02}, "minus_measured": {"volume": 0.66}, "vCPU_hours": 0.4, "longest_run": "The learned potentials MACE-MPA-0, PET-MAD, PET-OMat and PET-OMATPES, relaxation in each (32 atoms): 1.9 min on 4 vCPUs (AMD EPYC)", "time_is_shared_with": ["PET-MAD", "PET-OMATPES", "MACE-MPA-0"]}, {"method": "PET-OMATPES (a learned potential that was trained on r²SCAN), at its own relaxed structure and not DFT's", "program": "UPET 0.3.1; MACE 0.3.16; ASE 3.30", "calculation": "a look by learned potentials", "values": {"volume": 18.67}, "minus_measured": {"volume": 0.31}, "vCPU_hours": 0.4, "longest_run": "The learned potentials MACE-MPA-0, PET-MAD, PET-OMat and PET-OMATPES, relaxation in each (32 atoms): 1.9 min on 4 vCPUs (AMD EPYC)", "time_is_shared_with": ["PET-MAD", "PET-OMat", "MACE-MPA-0"]}], "the local density approximation": [{"method": "LDA", "program": "our DFT code", "values": {"volume": 17.95, "a": 3.445, "c": 6.048}, "minus_measured": {"volume": -0.41, "a": -0.025, "c": -0.052}, "volume_above_measured_percent": -2.3, "vCPU_hours": 0.02, "longest_run": "Our DFT code, LDA relaxation (4 atoms, 294 k-points, 4 steps): 6 s on 4 vCPUs (AMD EPYC)"}], "GGAs": [{"method": "AM05", "program": "VASP 6.6.1", "values": {"volume": 18.34, "a": 3.484, "c": 6.043}, "minus_measured": {"volume": -0.02, "a": 0.014, "c": -0.057}, "volume_above_measured_percent": -0.1}, {"method": "BLYP", "program": "our DFT code", "values": {"volume": 20.19, "a": 3.607, "c": 6.209}, "minus_measured": {"volume": 1.83, "a": 0.137, "c": 0.109}, "volume_above_measured_percent": 10.0, "vCPU_hours": 0.03, "longest_run": "Our DFT code, BLYP relaxation (4 atoms, 294 k-points, 5 steps): 13 s on 4 vCPUs (AMD EPYC)"}, {"method": "PBE", "program": "VASP 6.6.1", "values": {"volume": 19.09, "a": 3.536, "c": 6.108}, "minus_measured": {"volume": 0.73, "a": 0.066, "c": 0.008}, "volume_above_measured_percent": 4.0}, {"method": "PBE", "program": "our DFT code", "values": {"volume": 19.06, "a": 3.531, "c": 6.112}, "minus_measured": {"volume": 0.7, "a": 0.061, "c": 0.012}, "volume_above_measured_percent": 3.8, "vCPU_hours": 0.02, "longest_run": "Our DFT code, PBE relaxation (4 atoms, 294 k-points, 4 steps): 7 s on 4 vCPUs (AMD EPYC)"}, {"method": "PBEsol", "program": "our DFT code", "values": {"volume": 18.32, "a": 3.475, "c": 6.068}, "minus_measured": {"volume": -0.04, "a": 0.005, "c": -0.032}, "volume_above_measured_percent": -0.3, "vCPU_hours": 0.024, "longest_run": "Our DFT code, PBEsol single point (4 atoms, 128 k-points, spin-polarised): 5 s on 4 vCPUs (AMD EPYC)"}, {"method": "PBEsol", "program": "VASP 6.6.1", "values": {"volume": 18.34, "a": 3.477, "c": 6.069}, "minus_measured": {"volume": -0.02, "a": 0.007, "c": -0.031}, "volume_above_measured_percent": -0.1}, {"method": "revPBE", "program": "our DFT code", "values": {"volume": 19.37, "a": 3.557, "c": 6.123}, "minus_measured": {"volume": 1.01, "a": 0.087, "c": 0.023}, "volume_above_measured_percent": 5.5, "vCPU_hours": 0.016, "longest_run": "Our DFT code, revPBE relaxation (4 atoms, 294 k-points, 5 steps): 4 s on 4 vCPUs (AMD EPYC)"}, {"method": "RPBE", "program": "our DFT code", "values": {"volume": 19.49, "a": 3.567, "c": 6.128}, "minus_measured": {"volume": 1.13, "a": 0.097, "c": 0.028}, "volume_above_measured_percent": 6.2, "vCPU_hours": 0.016, "longest_run": "Our DFT code, RPBE single point (4 atoms, 128 k-points, spin-polarised): 4 s on 4 vCPUs (AMD EPYC)"}], "GGAs with dispersion forces": [{"method": "BEEF-vdW", "program": "VASP 6.6.1", "values": {"volume": 19.34, "a": 3.543, "c": 6.164}, "minus_measured": {"volume": 0.98, "a": 0.073, "c": 0.064}, "volume_above_measured_percent": 5.4}, {"method": "optB86b-vdW", "program": "VASP 6.6.1", "values": {"volume": 18.74, "a": 3.495, "c": 6.137}, "minus_measured": {"volume": 0.38, "a": 0.025, "c": 0.037}, "volume_above_measured_percent": 2.0}, {"method": "optB88-vdW", "program": "VASP 6.6.1", "values": {"volume": 19.11, "a": 3.519, "c": 6.172}, "minus_measured": {"volume": 0.75, "a": 0.049, "c": 0.072}, "volume_above_measured_percent": 4.1}, {"method": "PBE+D3", "program": "our DFT code", "values": {"volume": 18.44, "a": 3.473, "c": 6.114}, "minus_measured": {"volume": 0.08, "a": 0.003, "c": 0.014}, "volume_above_measured_percent": 0.4, "vCPU_hours": 0.021, "longest_run": "Our DFT code, PBE+D3 single point (4 atoms, 128 k-points, spin-polarised): 4 s on 4 vCPUs (AMD EPYC)"}, {"method": "rev-vdW-DF2", "program": "VASP 6.6.1", "values": {"volume": 18.78, "a": 3.498, "c": 6.139}, "minus_measured": {"volume": 0.42, "a": 0.028, "c": 0.039}, "volume_above_measured_percent": 2.3}, {"method": "revPBE+D3", "program": "our DFT code", "values": {"volume": 18.13, "a": 3.438, "c": 6.136}, "minus_measured": {"volume": -0.23, "a": -0.032, "c": 0.036}, "volume_above_measured_percent": -1.2, "vCPU_hours": 0.024, "longest_run": "Our DFT code, revPBE+D3 single point (4 atoms, 128 k-points, spin-polarised): 5 s on 4 vCPUs (AMD EPYC)"}, {"method": "rVV10", "program": "VASP 6.6.1", "values": {"volume": 19.49, "a": 3.541, "c": 6.217}, "minus_measured": {"volume": 1.13, "a": 0.071, "c": 0.117}, "volume_above_measured_percent": 6.2}, {"method": "vdW-DF-cx", "program": "VASP 6.6.1", "values": {"volume": 18.48, "a": 3.476, "c": 6.118}, "minus_measured": {"volume": 0.12, "a": 0.006, "c": 0.018}, "volume_above_measured_percent": 0.6}, {"method": "vdW-DF2", "program": "VASP 6.6.1", "values": {"volume": 20.76, "a": 3.623, "c": 6.326}, "minus_measured": {"volume": 2.4, "a": 0.153, "c": 0.226}, "volume_above_measured_percent": 13.0}, {"method": "vdW-DF3-opt2", "program": "VASP 6.6.1", "values": {"volume": 18.71, "a": 3.493, "c": 6.134}, "minus_measured": {"volume": 0.35, "a": 0.023, "c": 0.034}, "volume_above_measured_percent": 1.9}], "meta-GGAs": [{"method": "LAK", "program": "VASP 6.6.1", "values": {"volume": 19.43, "a": 3.557, "c": 6.146}, "minus_measured": {"volume": 1.07, "a": 0.087, "c": 0.046}, "volume_above_measured_percent": 5.8}, {"method": "MS2", "program": "VASP 6.6.1", "values": {"volume": 18.5, "a": 3.479, "c": 6.114}, "minus_measured": {"volume": 0.14, "a": 0.009, "c": 0.014}, "volume_above_measured_percent": 0.7}, {"method": "OFR2", "program": "VASP 6.6.1", "values": {"volume": 18.5, "a": 3.483, "c": 6.099}, "minus_measured": {"volume": 0.14, "a": 0.013, "c": -0.001}, "volume_above_measured_percent": 0.7}, {"method": "revTPSS", "program": "VASP 6.6.1", "values": {"volume": 18.59, "a": 3.481, "c": 6.134}, "minus_measured": {"volume": 0.23, "a": 0.011, "c": 0.034}, "volume_above_measured_percent": 1.2}, {"method": "r²SCAN", "program": "our DFT code", "values": {"volume": 18.67, "a": 3.495, "c": 6.112}, "minus_measured": {"volume": 0.31, "a": 0.025, "c": 0.012}, "volume_above_measured_percent": 1.7, "vCPU_hours": 0.039, "longest_run": "Our DFT code, r²SCAN single point with band energies (4 atoms, 294 k-points, bands at 167 k-points): 6 s on 4 vCPUs (Intel Xeon)"}, {"method": "r²SCAN", "program": "VASP 6.6.1", "values": {"volume": 18.66, "a": 3.495, "c": 6.112}, "minus_measured": {"volume": 0.3, "a": 0.025, "c": 0.012}, "volume_above_measured_percent": 1.6}, {"method": "r²SCAN", "program": "ABINIT 10.8.3", "values": {"volume": 18.78, "a": 3.503, "c": 6.121}, "minus_measured": {"volume": 0.42, "a": 0.033, "c": 0.021}, "volume_above_measured_percent": 2.3}, {"method": "r²SCAN+D3", "program": "our DFT code", "values": {"volume": 18.41, "a": 3.472, "c": 6.107}, "minus_measured": {"volume": 0.05, "a": 0.002, "c": 0.007}, "volume_above_measured_percent": 0.2, "vCPU_hours": 0.031, "longest_run": "Our DFT code, r²SCAN+D3 relaxation (4 atoms, 294 k-points, 4 steps): 6 s on 4 vCPUs (AMD EPYC)"}, {"method": "r²SCAN+D4", "program": "our DFT code", "values": {"volume": 18.49, "a": 3.479, "c": 6.108}, "minus_measured": {"volume": 0.13, "a": 0.009, "c": 0.008}, "volume_above_measured_percent": 0.7, "vCPU_hours": 0.03, "longest_run": "Our DFT code, r²SCAN+D4 relaxation (4 atoms, 294 k-points, 4 steps): 9 s on 4 vCPUs (AMD EPYC)"}, {"method": "r²SCAN+rVV10", "program": "our DFT code", "values": {"volume": 18.45, "a": 3.474, "c": 6.117}, "minus_measured": {"volume": 0.09, "a": 0.004, "c": 0.017}, "volume_above_measured_percent": 0.5, "vCPU_hours": 0.052, "longest_run": "Our DFT code, r²SCAN+rVV10 relaxation (4 atoms, 294 k-points, 4 steps): 13 s on 4 vCPUs (AMD EPYC)"}, {"method": "r²SCAN-L", "program": "VASP 6.6.1", "values": {"volume": 19.04, "a": 3.519, "c": 6.15}, "minus_measured": {"volume": 0.68, "a": 0.049, "c": 0.05}, "volume_above_measured_percent": 3.7}, {"method": "SCAN", "program": "VASP 6.6.1", "values": {"volume": 18.35, "a": 3.474, "c": 6.081}, "minus_measured": {"volume": -0.01, "a": 0.004, "c": -0.019}, "volume_above_measured_percent": -0.1}], "hybrid functionals": [{"method": "B3LYP", "program": "our DFT code", "values": {"volume": 19.59, "a": 3.572, "c": 6.143}, "minus_measured": {"volume": 1.23, "a": 0.102, "c": 0.043}, "volume_above_measured_percent": 6.7, "vCPU_hours": 0.75, "longest_run": "Our DFT code, B3LYP single point (4 atoms, 128 k-points, spin-polarised): 58 s on 16 vCPUs (AMD EPYC)"}, {"method": "HSE06", "program": "our DFT code", "values": {"volume": 18.63, "a": 3.507, "c": 6.058}, "minus_measured": {"volume": 0.27, "a": 0.037, "c": -0.042}, "volume_above_measured_percent": 1.4, "vCPU_hours": 0.41, "longest_run": "Our DFT code, HSE06 single point (4 atoms, 128 k-points, spin-polarised): 27 s on 16 vCPUs (Intel Xeon)"}, {"method": "HSE06", "program": "VASP 6.6.1", "values": {"volume": 18.6, "a": 3.505, "c": 6.056}, "minus_measured": {"volume": 0.24, "a": 0.035, "c": -0.044}, "volume_above_measured_percent": 1.3}, {"method": "HSE06+D3", "program": "our DFT code", "values": {"volume": 17.99, "a": 3.448, "c": 6.051}, "minus_measured": {"volume": -0.37, "a": -0.022, "c": -0.049}, "volume_above_measured_percent": -2.1, "vCPU_hours": 0.67, "longest_run": "Our DFT code, HSE06+D3 relaxation (4 atoms, 128 k-points, 4 steps): 49 s on 16 vCPUs (AMD EPYC)"}, {"method": "HSEsol", "program": "our DFT code", "values": {"volume": 18.19, "a": 3.472, "c": 6.033}, "minus_measured": {"volume": -0.17, "a": 0.002, "c": -0.067}, "volume_above_measured_percent": -1.0, "vCPU_hours": 0.45, "longest_run": "Our DFT code, HSEsol relaxation (4 atoms, 128 k-points, 4 steps): 23 s on 16 vCPUs (AMD EPYC)"}, {"method": "PBE0", "program": "our DFT code", "values": {"volume": 18.64, "a": 3.508, "c": 6.059}, "minus_measured": {"volume": 0.28, "a": 0.038, "c": -0.041}, "volume_above_measured_percent": 1.5, "vCPU_hours": 0.44, "longest_run": "Our DFT code, PBE0 relaxation (4 atoms, 128 k-points, 4 steps): 24 s on 16 vCPUs (AMD EPYC)"}, {"method": "r²SCAN0", "program": "our DFT code", "values": {"volume": 18.44, "a": 3.489, "c": 6.06}, "minus_measured": {"volume": 0.08, "a": 0.019, "c": -0.04}, "volume_above_measured_percent": 0.4, "vCPU_hours": 0.33, "longest_run": "Our DFT code, r²SCAN0 single point (4 atoms, 128 k-points, spin-polarised): 15 s on 16 vCPUs (AMD EPYC)"}, {"method": "r²SCANh", "program": "our DFT code", "values": {"volume": 18.57, "a": 3.493, "c": 6.088}, "minus_measured": {"volume": 0.21, "a": 0.023, "c": -0.012}, "volume_above_measured_percent": 1.1, "vCPU_hours": 0.5, "longest_run": "Our DFT code, r²SCANh single point (4 atoms, 128 k-points, spin-polarised): 26 s on 16 vCPUs (AMD EPYC)"}]}}